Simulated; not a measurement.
{"formula": "CaSe", "space_group": "Fm-3m", "property": "optical phonons", "units": {"highest phonon at Γ without LO–TO splitting": "cm⁻¹"}, "notes": ["A measured frequency includes anharmonicity, which a harmonic one leaves out, and a mode that the measurement doesn't see can lie higher.", "The starting structure is a measured one from the Crystallography Open Database, with 2 atoms in the primitive cell.", "A method without structure_from relaxed the crystal itself. Its time sums all of its runs on this crystal, with any search of magnetic orders. A method with structure_from starts from that ground state, whose runs its time leaves out, and so does one with relaxed_again_from, which then relaxes the crystal by its own method. Runs on elements and free atoms, which many crystals share, are mostly left out too. Machines differ, so like runs' times can differ severalfold. K-points are counted before symmetry."], "measured": [{"quantity": "highest zone-centre phonon that isn't an LO mode", "value": 168, "conditions": "by infrared reflection, on a single crystal", "source": "quoted by Rakesh Roshan et al., arXiv:2110.13857, 2021"}], "calculated": {"learned potentials": [{"method": "PET-MAD, harmonic, on a structure that the potential relaxed and DFT didn't", "program": "the learned potential PET-MAD", "relaxed_again_from": "r²SCAN+rVV10", "calculation": "harmonic phonons in a learned potential", "values": {"highest phonon at Γ without LO–TO splitting": 178}, "minus_measured": {"highest phonon at Γ without LO–TO splitting": 10}, "vCPU_hours": 0.032, "longest_run": "phonopy, phonon spectrum and thermal properties from given force constants (2 atoms): 2 s on 4 vCPUs (AMD EPYC)"}, {"method": "PET-OMAD, harmonic, on a structure that the potential relaxed and DFT didn't", "program": "the learned potential PET-OMAD", "relaxed_again_from": "r²SCAN+rVV10", "calculation": "harmonic phonons in a learned potential", "values": {"highest phonon at Γ without LO–TO splitting": 179}, "minus_measured": {"highest phonon at Γ without LO–TO splitting": 11}, "vCPU_hours": 0.029, "longest_run": "phonopy, phonon spectrum and thermal properties from given force constants (2 atoms): 2 s on 4 vCPUs (AMD EPYC)"}, {"method": "PET-OMat, harmonic, on a structure that the potential relaxed and DFT didn't", "program": "the learned potential PET-OMat", "relaxed_again_from": "r²SCAN+rVV10", "calculation": "harmonic phonons in a learned potential", "values": {"highest phonon at Γ without LO–TO splitting": 169}, "minus_measured": {"highest phonon at Γ without LO–TO splitting": 1}, "vCPU_hours": 0.02, "longest_run": "phonopy, phonon spectrum and thermal properties from given force constants (2 atoms): 2 s on 4 vCPUs (AMD EPYC)"}], "the local density approximation": [{"method": "LDA", "program": "our DFT code", "structure_from": "LDA", "calculation": "lattice dynamics at Γ", "values": {"highest phonon at Γ without LO–TO splitting": 191}, "minus_measured": {"highest phonon at Γ without LO–TO splitting": 23}, "vCPU_hours": 0.0033, "longest_run": "Our DFT code, LDA DFPT Γ-point phonons with their ground state (2 atoms, 7×7×7 k-mesh): 3 s on 4 vCPUs (Intel Xeon)"}], "GGAs": [{"method": "AM05", "program": "VASP 6.6.1", "structure_from": "AM05", "calculation": "lattice dynamics at Γ", "values": {"highest phonon at Γ without LO–TO splitting": 176}, "minus_measured": {"highest phonon at Γ without LO–TO splitting": 8}}, {"method": "BLYP", "program": "our DFT code", "structure_from": "BLYP", "calculation": "lattice dynamics at Γ", "values": {"highest phonon at Γ without LO–TO splitting": 154}, "minus_measured": {"highest phonon at Γ without LO–TO splitting": -14}, "vCPU_hours": 0.0033, "longest_run": "Our DFT code, BLYP DFPT Γ-point phonons with their ground state (2 atoms, 6×6×6 k-mesh): 3 s on 4 vCPUs (Intel Xeon)"}, {"method": "PBE", "program": "our DFT code", "structure_from": "PBE", "calculation": "lattice dynamics at Γ", "values": {"highest phonon at Γ without LO–TO splitting": 169}, "minus_measured": {"highest phonon at Γ without LO–TO splitting": 1}, "vCPU_hours": 0.0022, "longest_run": "Our DFT code, PBE DFPT Γ-point phonons with their ground state (2 atoms, 7×7×7 k-mesh): 2 s on 4 vCPUs (Intel Xeon)"}, {"method": "PBEsol", "program": "our DFT code", "structure_from": "PBEsol", "calculation": "lattice dynamics at Γ", "values": {"highest phonon at Γ without LO–TO splitting": 182}, "minus_measured": {"highest phonon at Γ without LO–TO splitting": 14}, "vCPU_hours": 0.0033, "longest_run": "Our DFT code, PBEsol DFPT Γ-point phonons with their ground state (2 atoms, 7×7×7 k-mesh): 3 s on 4 vCPUs (Intel Xeon)"}, {"method": "revPBE", "program": "our DFT code", "structure_from": "revPBE", "calculation": "lattice dynamics at Γ", "values": {"highest phonon at Γ without LO–TO splitting": 159}, "minus_measured": {"highest phonon at Γ without LO–TO splitting": -9}, "vCPU_hours": 0.0033, "longest_run": "Our DFT code, revPBE DFPT Γ-point phonons with their ground state (2 atoms, 6×6×6 k-mesh): 3 s on 4 vCPUs (Intel Xeon)"}, {"method": "RPBE", "program": "our DFT code", "structure_from": "RPBE", "calculation": "lattice dynamics at Γ", "values": {"highest phonon at Γ without LO–TO splitting": 156}, "minus_measured": {"highest phonon at Γ without LO–TO splitting": -12}, "vCPU_hours": 0.0044, "longest_run": "Our DFT code, RPBE DFPT Γ-point phonons with their ground state (2 atoms, 6×6×6 k-mesh): 4 s on 4 vCPUs (Intel Xeon)"}], "GGAs with dispersion forces": [{"method": "BEEF-vdW", "program": "VASP 6.6.1", "structure_from": "BEEF-vdW", "calculation": "lattice dynamics at Γ", "values": {"highest phonon at Γ without LO–TO splitting": 160}, "minus_measured": {"highest phonon at Γ without LO–TO splitting": -8}}, {"method": "optB86b-vdW", "program": "VASP 6.6.1", "structure_from": "optB86b-vdW", "calculation": "lattice dynamics at Γ", "values": {"highest phonon at Γ without LO–TO splitting": 183}, "minus_measured": {"highest phonon at Γ without LO–TO splitting": 15}}, {"method": "optB88-vdW", "program": "VASP 6.6.1", "structure_from": "optB88-vdW", "calculation": "lattice dynamics at Γ", "values": {"highest phonon at Γ without LO–TO splitting": 180}, "minus_measured": {"highest phonon at Γ without LO–TO splitting": 12}}, {"method": "PBE+D3", "program": "our DFT code", "structure_from": "PBE+D3", "calculation": "lattice dynamics at Γ", "values": {"highest phonon at Γ without LO–TO splitting": 186}, "minus_measured": {"highest phonon at Γ without LO–TO splitting": 18}, "vCPU_hours": 0.0022, "longest_run": "Our DFT code, PBE+D3 DFPT Γ-point phonons with their ground state (2 atoms, 7×7×7 k-mesh): 2 s on 4 vCPUs (Intel Xeon)"}, {"method": "rev-vdW-DF2", "program": "VASP 6.6.1", "structure_from": "rev-vdW-DF2", "calculation": "lattice dynamics at Γ", "values": {"highest phonon at Γ without LO–TO splitting": 182}, "minus_measured": {"highest phonon at Γ without LO–TO splitting": 14}}, {"method": "revPBE+D3", "program": "our DFT code", "structure_from": "revPBE+D3", "calculation": "lattice dynamics at Γ", "values": {"highest phonon at Γ without LO–TO splitting": 192}, "minus_measured": {"highest phonon at Γ without LO–TO splitting": 24}, "vCPU_hours": 0.0033, "longest_run": "Our DFT code, revPBE+D3 DFPT Γ-point phonons with their ground state (2 atoms, 7×7×7 k-mesh): 3 s on 4 vCPUs (Intel Xeon)"}, {"method": "rVV10", "program": "VASP 6.6.1", "structure_from": "rVV10", "calculation": "lattice dynamics at Γ", "values": {"highest phonon at Γ without LO–TO splitting": 175}, "minus_measured": {"highest phonon at Γ without LO–TO splitting": 7}}, {"method": "vdW-DF-cx", "program": "VASP 6.6.1", "structure_from": "vdW-DF-cx", "calculation": "lattice dynamics at Γ", "values": {"highest phonon at Γ without LO–TO splitting": 184}, "minus_measured": {"highest phonon at Γ without LO–TO splitting": 16}}, {"method": "vdW-DF2", "program": "VASP 6.6.1", "structure_from": "vdW-DF2", "calculation": "lattice dynamics at Γ", "values": {"highest phonon at Γ without LO–TO splitting": 162}, "minus_measured": {"highest phonon at Γ without LO–TO splitting": -6}}, {"method": "vdW-DF3-opt2", "program": "VASP 6.6.1", "structure_from": "vdW-DF3-opt2", "calculation": "lattice dynamics at Γ", "values": {"highest phonon at Γ without LO–TO splitting": 184}, "minus_measured": {"highest phonon at Γ without LO–TO splitting": 16}}], "meta-GGAs": [{"method": "LAK", "program": "VASP 6.6.1", "structure_from": "LAK", "calculation": "lattice dynamics at Γ", "values": {"highest phonon at Γ without LO–TO splitting": 176}, "minus_measured": {"highest phonon at Γ without LO–TO splitting": 8}}, {"method": "MS2", "program": "VASP 6.6.1", "structure_from": "MS2", "calculation": "lattice dynamics at Γ", "values": {"highest phonon at Γ without LO–TO splitting": 181}, "minus_measured": {"highest phonon at Γ without LO–TO splitting": 13}}, {"method": "OFR2", "program": "VASP 6.6.1", "structure_from": "OFR2", "calculation": "lattice dynamics at Γ", "values": {"highest phonon at Γ without LO–TO splitting": 186}, "minus_measured": {"highest phonon at Γ without LO–TO splitting": 18}}, {"method": "revTPSS", "program": "VASP 6.6.1", "structure_from": "revTPSS", "calculation": "lattice dynamics at Γ", "values": {"highest phonon at Γ without LO–TO splitting": 179}, "minus_measured": {"highest phonon at Γ without LO–TO splitting": 11}}, {"method": "r²SCAN", "program": "our DFT code", "structure_from": "r²SCAN", "calculation": "lattice dynamics at Γ", "values": {"highest phonon at Γ without LO–TO splitting": 179}, "minus_measured": {"highest phonon at Γ without LO–TO splitting": 11}, "vCPU_hours": 0.0078, "longest_run": "Our DFT code, r²SCAN DFPT Γ-point phonons with their ground state (2 atoms, 6×6×6 k-mesh): 7 s on 4 vCPUs (Intel Xeon)"}, {"method": "r²SCAN+D3", "program": "our DFT code", "structure_from": "r²SCAN+D3", "calculation": "lattice dynamics at Γ", "values": {"highest phonon at Γ without LO–TO splitting": 187}, "minus_measured": {"highest phonon at Γ without LO–TO splitting": 19}, "vCPU_hours": 0.0078, "longest_run": "Our DFT code, r²SCAN+D3 DFPT Γ-point phonons with their ground state (2 atoms, 6×6×6 k-mesh): 7 s on 4 vCPUs (Intel Xeon)"}, {"method": "r²SCAN+D4", "program": "our DFT code", "structure_from": "r²SCAN+D4", "calculation": "lattice dynamics at Γ", "values": {"highest phonon at Γ without LO–TO splitting": 183}, "minus_measured": {"highest phonon at Γ without LO–TO splitting": 15}, "vCPU_hours": 0.0056, "longest_run": "Our DFT code, r²SCAN+D4 finite-difference Γ-point phonons with their ground state (2 atoms, 6×6×6 k-mesh): 5 s on 4 vCPUs (Intel Xeon)"}, {"method": "r²SCAN+rVV10", "program": "our DFT code", "structure_from": "r²SCAN+rVV10", "calculation": "lattice dynamics at Γ", "values": {"highest phonon at Γ without LO–TO splitting": 186}, "minus_measured": {"highest phonon at Γ without LO–TO splitting": 18}, "vCPU_hours": 0.0089, "longest_run": "Our DFT code, r²SCAN+rVV10 finite-difference Γ-point phonons with their ground state (2 atoms, 6×6×6 k-mesh): 8 s on 4 vCPUs (AMD EPYC 9R45)"}, {"method": "SCAN", "program": "VASP 6.6.1", "structure_from": "SCAN", "calculation": "lattice dynamics at Γ", "values": {"highest phonon at Γ without LO–TO splitting": 181}, "minus_measured": {"highest phonon at Γ without LO–TO splitting": 13}}], "hybrid functionals": [{"method": "B3LYP", "program": "our DFT code", "structure_from": "B3LYP", "calculation": "lattice dynamics at Γ", "values": {"highest phonon at Γ without LO–TO splitting": 164}, "minus_measured": {"highest phonon at Γ without LO–TO splitting": -4}, "vCPU_hours": 0.19, "longest_run": "Our DFT code, B3LYP DFPT Γ-point phonons with their ground state (2 atoms, 6×6×6 k-mesh): 43 s on 16 vCPUs (Intel Xeon)"}, {"method": "HSE06", "program": "our DFT code", "structure_from": "HSE06", "calculation": "lattice dynamics at Γ", "values": {"highest phonon at Γ without LO–TO splitting": 177}, "minus_measured": {"highest phonon at Γ without LO–TO splitting": 9}, "vCPU_hours": 0.08, "longest_run": "Our DFT code, HSE06 DFPT Γ-point phonons with their ground state (2 atoms, 6×6×6 k-mesh): 18 s on 16 vCPUs (Intel Xeon)"}, {"method": "HSE06+D3", "program": "our DFT code", "structure_from": "HSE06+D3", "calculation": "lattice dynamics at Γ", "values": {"highest phonon at Γ without LO–TO splitting": 199}, "minus_measured": {"highest phonon at Γ without LO–TO splitting": 31}, "vCPU_hours": 0.2, "longest_run": "Our DFT code, HSE06+D3 DFPT Γ-point phonons with their ground state (2 atoms, 6×6×6 k-mesh): 44 s on 16 vCPUs (Intel Xeon)"}, {"method": "HSEsol", "program": "our DFT code", "structure_from": "HSEsol", "calculation": "lattice dynamics at Γ", "values": {"highest phonon at Γ without LO–TO splitting": 185}, "minus_measured": {"highest phonon at Γ without LO–TO splitting": 17}, "vCPU_hours": 0.067, "longest_run": "Our DFT code, HSEsol DFPT Γ-point phonons with their ground state (2 atoms, 6×6×6 k-mesh): 15 s on 16 vCPUs (Intel Xeon)"}, {"method": "PBE0", "program": "our DFT code", "structure_from": "PBE0", "calculation": "lattice dynamics at Γ", "values": {"highest phonon at Γ without LO–TO splitting": 177}, "minus_measured": {"highest phonon at Γ without LO–TO splitting": 9}, "vCPU_hours": 0.089, "longest_run": "Our DFT code, PBE0 DFPT Γ-point phonons with their ground state (2 atoms, 6×6×6 k-mesh): 20 s on 16 vCPUs (Intel Xeon)"}, {"method": "r²SCAN0", "program": "our DFT code", "structure_from": "r²SCAN0", "calculation": "lattice dynamics at Γ", "values": {"highest phonon at Γ without LO–TO splitting": 183}, "minus_measured": {"highest phonon at Γ without LO–TO splitting": 15}, "vCPU_hours": 0.098, "longest_run": "Our DFT code, r²SCAN0 DFPT Γ-point phonons with their ground state (2 atoms, 6×6×6 k-mesh): 22 s on 16 vCPUs (Intel Xeon)"}, {"method": "r²SCANh", "program": "our DFT code", "structure_from": "r²SCANh", "calculation": "lattice dynamics at Γ", "values": {"highest phonon at Γ without LO–TO splitting": 181}, "minus_measured": {"highest phonon at Γ without LO–TO splitting": 13}, "vCPU_hours": 0.084, "longest_run": "Our DFT code, r²SCANh DFPT Γ-point phonons with their ground state (2 atoms, 6×6×6 k-mesh): 19 s on 16 vCPUs (Intel Xeon)"}]}, "without_a_value": [{"methods": ["lattice dynamics at Γ, on r²SCAN-L in VASP"], "why": "It gave no result. The electrons did not reach self-consistency in VASP."}]}